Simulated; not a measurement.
{"formula": "CoCl2", "space_group": "R-3m", "property": "formation and cohesive energy", "units": {"formation energy": "eV per atom", "cohesive energy": "eV per atom"}, "notes": ["A measured enthalpy of formation is usually for about 298 K, and from the elements in their standard states. It includes zero-point motion and the heat that the compound and its elements take up from 0 K, which a calculated formation energy leaves out.", "The measured volume is a single paper's, mostly at room temperature, and other papers' can differ from it by 1 or 2%.", "The starting structure is a measured one from the Crystallography Open Database, with 3 atoms in the primitive cell.", "The ground states with a U are in r²SCAN+U+rVV10 (U = 2.3 eV on Co) and PBE+U (U = 3.32 eV on Co).", "Each ground state has the lowest of a few collinear magnetic orders, which needn't be the real crystal's.", "A method without structure_from relaxed the crystal itself. Its time sums all of its runs on this crystal, with any search of magnetic orders. A method with structure_from starts from that ground state, whose runs its time leaves out, and so does one with relaxed_again_from, which then relaxes the crystal by its own method. Runs on elements and free atoms, which many crystals share, are mostly left out too. Machines differ, so like runs' times can differ severalfold. K-points are counted before symmetry."], "caution": "Some of these results are doubtful; see the notes after them.", "measured": [{"quantity": "enthalpy of formation", "value": -1.075, "conditions": "at 298.15 K, by averaging two published results, taken here to be of the form with space group R-3m", "source": "assessed by Leonidov and Furkaluk, Pure and Applied Chemistry, 1999"}, {"quantity": "cohesive energy", "value": 3.39, "conditions": "as an enthalpy, which we made from the first enthalpy of formation above and the elements' measured enthalpies of atomisation at 298 K", "source": "for the elements, McBride et al., NASA Glenn Coefficients for Calculating Thermodynamic Properties of Individual Species, 2002; Cox et al., CODATA Key Values for Thermodynamics, 1989", "remark": "Vibrations, and the free atoms' spin–orbit coupling, usually put such a value below the cohesive energy that is calculated without them, most of all with light or with heavy elements."}], "calculated": {"learned potentials": [{"method": "MACE-MPA-0 (a learned potential that was trained on PBE), at its own relaxed structure and not DFT's", "program": "UPET 0.3.1; MACE 0.3.16; ASE 3.30", "values": {"formation energy": -0.543}, "minus_measured": {"formation energy": 0.532}, "vCPU_hours": 0.27, "longest_run": "The learned potentials MACE-MPA-0, PET-MAD, PET-OMat and PET-OMATPES, relaxation in each (24 atoms): 33 s on 4 vCPUs (AMD EPYC)", "time_is_shared_with": ["PET-OMATPES"]}, {"method": "PET-OMATPES (a learned potential that was trained on r²SCAN), at its own relaxed structure and not DFT's", "program": "UPET 0.3.1; MACE 0.3.16; ASE 3.30", "values": {"formation energy": -1.017}, "minus_measured": {"formation energy": 0.058}, "vCPU_hours": 0.27, "longest_run": "The learned potentials MACE-MPA-0, PET-MAD, PET-OMat and PET-OMATPES, relaxation in each (24 atoms): 33 s on 4 vCPUs (AMD EPYC)", "time_is_shared_with": ["MACE-MPA-0"]}], "the local density approximation": [{"method": "LDA", "program": "our DFT code", "notes": ["The ground state's runs didn't search the filling of the open d or f shell, so a state of lower energy, perhaps with a gap, may have been missed.", "Its PAW files were made for PBE, and in tests two programs' LDA formation energies typically differed by 0.01 eV per atom, and by 0.02 in oxides."], "values": {"formation energy": -0.672}, "minus_measured": {"formation energy": 0.403}, "volume_above_measured_percent": -14.1, "magnetic_order": "antiferromagnetic", "vCPU_hours": 1.0, "longest_run": "Our DFT code, LDA relaxation (6 atoms, 1,024 k-points, spin-polarised, 7 steps): 98 s on 16 vCPUs (Intel Xeon)"}], "GGAs": [{"method": "BLYP", "program": "our DFT code", "caution": "Some of these results are doubtful; see the notes after them.", "values": {"formation energy": -0.67}, "minus_measured": {"formation energy": 0.405}, "volume_above_measured_percent": 78.9, "magnetic_order": "ferromagnetic, undecided", "vCPU_hours": 1.0, "longest_run": "Our DFT code, BLYP relaxation (3 atoms, 256 k-points, spin-polarised, 28 steps): 98 s on 4 vCPUs (Intel Xeon)"}, {"method": "PBE", "program": "VASP 6.6.1", "values": {"formation energy": -0.609}, "minus_measured": {"formation energy": 0.466}, "volume_above_measured_percent": 15.2, "magnetic_order": "ferromagnetic, undecided"}, {"method": "PBE", "program": "our DFT code", "values": {"formation energy": -0.614}, "minus_measured": {"formation energy": 0.461}, "volume_above_measured_percent": 15.3, "magnetic_order": "antiferromagnetic, undecided", "vCPU_hours": 0.58, "longest_run": "Our DFT code, PBE relaxation (6 atoms, 289 k-points, spin-polarised, 6 steps): 85 s on 4 vCPUs (Intel Xeon)"}, {"method": "PBEsol", "program": "our DFT code", "values": {"formation energy": -0.605}, "minus_measured": {"formation energy": 0.47}, "volume_above_measured_percent": -2.5, "magnetic_order": "antiferromagnetic", "vCPU_hours": 4.9, "longest_run": "Our DFT code, PBEsol relaxation (12 atoms, 1,000 k-points, spin-polarised, 2 steps): 5.5 min on 16 vCPUs (Intel Xeon)", "notes_on_the_results": {"notes": ["Its relaxed structure has space group P2_1/m."]}}, {"method": "PBEsol", "program": "VASP 6.6.1", "values": {"formation energy": -0.598}, "minus_measured": {"formation energy": 0.477}, "volume_above_measured_percent": -3.1, "magnetic_order": "antiferromagnetic", "notes_on_the_results": {"notes": ["Its relaxed structure has space group P2_1/m."]}}, {"method": "revPBE", "program": "our DFT code", "caution": "Some of these results are doubtful; see the notes after them.", "values": {"formation energy": -0.563}, "minus_measured": {"formation energy": 0.512}, "volume_above_measured_percent": 40.7, "magnetic_order": "ferromagnetic, undecided", "vCPU_hours": 0.38, "longest_run": "Our DFT code, revPBE relaxation (3 atoms, 256 k-points, spin-polarised, 21 steps): 49 s on 4 vCPUs (Intel Xeon)"}, {"method": "RPBE", "program": "our DFT code", "caution": "Some of these results are doubtful; see the notes after them.", "values": {"formation energy": -0.584}, "minus_measured": {"formation energy": 0.491}, "volume_above_measured_percent": 29.7, "magnetic_order": "ferromagnetic, undecided", "vCPU_hours": 0.29, "longest_run": "Our DFT code, RPBE relaxation (3 atoms, 256 k-points, spin-polarised, 13 steps): 39 s on 4 vCPUs (Intel Xeon)"}], "GGAs with dispersion forces": [{"method": "BEEF-vdW", "program": "VASP 6.6.1", "values": {"formation energy": -0.743}, "minus_measured": {"formation energy": 0.332}, "volume_above_measured_percent": 7.7, "magnetic_order": "ferromagnetic, undecided"}, {"method": "optB86b-vdW", "program": "VASP 6.6.1", "values": {"formation energy": -0.736}, "minus_measured": {"formation energy": 0.339}, "volume_above_measured_percent": -4.8, "magnetic_order": "antiferromagnetic"}, {"method": "optB88-vdW", "program": "VASP 6.6.1", "values": {"formation energy": -0.802}, "minus_measured": {"formation energy": 0.273}, "volume_above_measured_percent": -2.9, "magnetic_order": "antiferromagnetic"}, {"method": "PBE+D3", "program": "our DFT code", "caution": "Some of these results are doubtful; see the notes after them.", "values": {"formation energy": -0.688}, "minus_measured": {"formation energy": 0.387}, "volume_above_measured_percent": -3.7, "magnetic_order": "antiferromagnetic", "vCPU_hours": 0.55, "longest_run": "Our DFT code, PBE+D3 relaxation (6 atoms, 392 k-points, spin-polarised, 6 steps): 89 s on 4 vCPUs (Intel Xeon)"}, {"method": "rev-vdW-DF2", "program": "VASP 6.6.1", "values": {"formation energy": -0.704}, "minus_measured": {"formation energy": 0.371}, "volume_above_measured_percent": -4.6, "magnetic_order": "antiferromagnetic"}, {"method": "revPBE+D3", "program": "our DFT code", "caution": "Some of these results are doubtful; see the notes after them.", "values": {"formation energy": -0.698}, "minus_measured": {"formation energy": 0.377}, "volume_above_measured_percent": -5.2, "magnetic_order": "antiferromagnetic", "vCPU_hours": 0.33, "longest_run": "Our DFT code, revPBE+D3 relaxation (6 atoms, 392 k-points, spin-polarised, 6 steps): 36 s on 4 vCPUs (Intel Xeon)"}, {"method": "rVV10", "program": "VASP 6.6.1", "values": {"formation energy": -0.784}, "minus_measured": {"formation energy": 0.291}, "volume_above_measured_percent": -1.7, "magnetic_order": "antiferromagnetic"}, {"method": "vdW-DF-cx", "program": "VASP 6.6.1", "notes": ["The ground state's runs didn't search the filling of the open d or f shell, so a state of lower energy, perhaps with a gap, may have been missed."], "values": {"formation energy": -0.676}, "minus_measured": {"formation energy": 0.399}, "volume_above_measured_percent": -5.6, "magnetic_order": "antiferromagnetic, undecided"}, {"method": "vdW-DF2", "program": "VASP 6.6.1", "values": {"formation energy": -0.899}, "minus_measured": {"formation energy": 0.176}, "volume_above_measured_percent": 7.3, "magnetic_order": "antiferromagnetic"}, {"method": "vdW-DF3-opt2", "program": "VASP 6.6.1", "values": {"formation energy": -0.727}, "minus_measured": {"formation energy": 0.348}, "volume_above_measured_percent": -6.0, "magnetic_order": "antiferromagnetic"}, {"method": "BEEF-vdW, with its ensemble's spread", "program": "VASP 6.6.1", "relaxed_again_from": "r²SCAN+U+rVV10", "magnetic_order_of_its_ground_state": "antiferromagnetic", "uncertainty_of_the_calculation": {"formation energy": 0.21}, "values": {"formation energy": -0.744}, "minus_measured": {"formation energy": 0.331}}], "meta-GGAs": [{"method": "LAK", "program": "VASP 6.6.1", "values": {"formation energy": -1.22}, "minus_measured": {"formation energy": -0.145}, "volume_above_measured_percent": 2.9, "magnetic_order": "ferromagnetic, undecided"}, {"method": "MS2", "program": "VASP 6.6.1", "values": {"formation energy": -0.919}, "minus_measured": {"formation energy": 0.156}, "volume_above_measured_percent": 6.8, "magnetic_order": "ferromagnetic, undecided", "notes_on_the_results": {"notes": ["Its formation energy is from ferromagnetic fcc Co (space group Fm-3m, not its usual form) and Cl₂ molecules."]}}, {"method": "revTPSS", "program": "VASP 6.6.1", "notes": ["In our tests this functional took one or more elements, which it isn't run on, to energies that seem too low by over 0.1 eV per atom. A compound could do the same."], "caution": "Some of these results are doubtful; see the notes after them.", "values": {"formation energy": -0.657}, "minus_measured": {"formation energy": 0.418}, "volume_above_measured_percent": 22.8, "magnetic_order": "ferromagnetic, undecided"}, {"method": "r²SCAN", "program": "our DFT code", "notes": ["Its formation energy is from ferromagnetic fcc Co (space group Fm-3m, lower in r²SCAN than its usual form) and Cl₂ molecules."], "values": {"formation energy": -1.024, "cohesive energy": 3.46}, "minus_measured": {"formation energy": 0.051, "cohesive energy": 0.07}, "volume_above_measured_percent": 3.1, "magnetic_order": "antiferromagnetic", "vCPU_hours": 0.43, "longest_run": "Our DFT code, r²SCAN relaxation (3 atoms, 196 k-points, spin-polarised, 11 steps): 36 s on 4 vCPUs (Intel Xeon)"}, {"method": "r²SCAN", "program": "VASP 6.6.1", "notes": ["Its formation energy is from ferromagnetic fcc Co (space group Fm-3m, lower in r²SCAN than its usual form) and Cl₂ molecules."], "values": {"formation energy": -1.023, "cohesive energy": 3.44}, "minus_measured": {"formation energy": 0.052, "cohesive energy": 0.05}, "volume_above_measured_percent": 3.5, "magnetic_order": "ferromagnetic, undecided"}, {"method": "r²SCAN+D3", "program": "our DFT code", "caution": "Some of these results are doubtful; see the notes after them.", "values": {"formation energy": -1.064}, "minus_measured": {"formation energy": 0.011}, "volume_above_measured_percent": -2.2, "magnetic_order": "antiferromagnetic", "vCPU_hours": 0.46, "longest_run": "Our DFT code, r²SCAN+D3 relaxation (6 atoms, 392 k-points, spin-polarised, 7 steps): 54 s on 16 vCPUs (Intel Xeon)"}, {"method": "r²SCAN+D4", "program": "our DFT code", "values": {"formation energy": -1.061}, "minus_measured": {"formation energy": 0.014}, "volume_above_measured_percent": -1.1, "magnetic_order": "antiferromagnetic", "vCPU_hours": 0.37, "longest_run": "Our DFT code, r²SCAN+D4 relaxation (3 atoms, 196 k-points, spin-polarised, 11 steps): 46 s on 4 vCPUs (Intel Xeon)"}, {"method": "r²SCAN+rVV10", "program": "our DFT code", "values": {"formation energy": -1.074, "cohesive energy": 3.61}, "minus_measured": {"formation energy": 0.001, "cohesive energy": 0.22}, "volume_above_measured_percent": -2.8, "magnetic_order": "antiferromagnetic", "vCPU_hours": 0.6, "longest_run": "Our DFT code, r²SCAN+rVV10 relaxation (3 atoms, 196 k-points, spin-polarised, 11 steps): 67 s on 4 vCPUs (Intel Xeon)", "notes_on_the_results": {"notes": ["Its formation energy is from ferromagnetic fcc Co (space group Fm-3m, lower in r²SCAN+rVV10 than its usual form) and Cl₂ molecules."]}}], "functionals with a Hubbard U": [{"method": "PBE+U", "program": "our DFT code", "is_fitted_to_such_measurements": true, "notes": ["The reference energies of O₂, F₂, Cl₂ and each metal with a U, and most values of U, were fitted to measured formation enthalpies, which may have included this crystal's."], "values": {"formation energy": -1.059}, "minus_measured": {"formation energy": 0.016}, "volume_above_measured_percent": 20.0, "magnetic_order": "ferromagnetic, undecided", "vCPU_hours": 0.96, "longest_run": "Our DFT code, PBE+U relaxation (3 atoms, 196 k-points, spin-polarised, 26 steps): 2.0 min on 4 vCPUs (Intel Xeon)"}, {"method": "r²SCAN+U+rVV10", "program": "our DFT code", "is_fitted_to_such_measurements": true, "notes": ["The reference energies of O₂, F₂, Cl₂ and each metal with a U, and most values of U, were fitted to measured formation enthalpies, which may have included this crystal's."], "values": {"formation energy": -1.06}, "minus_measured": {"formation energy": 0.015}, "volume_above_measured_percent": -0.8, "magnetic_order": "antiferromagnetic", "vCPU_hours": 0.57, "longest_run": "Our DFT code, r²SCAN+U+rVV10 relaxation (3 atoms, 196 k-points, spin-polarised, 2 steps): 45 s on 4 vCPUs (Intel Xeon)"}], "hybrid functionals": [{"method": "B3LYP", "program": "our DFT code", "caution": "Some of these results are doubtful; see the notes after them.", "values": {"formation energy": -1.214}, "minus_measured": {"formation energy": -0.139}, "volume_above_measured_percent": 49.8, "magnetic_order": "antiferromagnetic, undecided", "vCPU_hours": 8.2, "longest_run": "Our DFT code, B3LYP relaxation (3 atoms, 98 k-points, spin-polarised, 19 steps): 16 min on 16 vCPUs (Intel Xeon)"}, {"method": "HSE06", "program": "our DFT code", "values": {"formation energy": -1.276}, "minus_measured": {"formation energy": -0.201}, "volume_above_measured_percent": 16.2, "magnetic_order": "antiferromagnetic, undecided", "vCPU_hours": 5.2, "longest_run": "Our DFT code, HSE06 relaxation (3 atoms, 98 k-points, spin-polarised, 12 steps): 5.7 min on 16 vCPUs (Intel Xeon)"}, {"method": "HSE06+D3", "program": "our DFT code", "caution": "Some of these results are doubtful; see the notes after them.", "values": {"formation energy": -1.338}, "minus_measured": {"formation energy": -0.263}, "volume_above_measured_percent": -2.5, "magnetic_order": "antiferromagnetic, undecided", "vCPU_hours": 5.9, "longest_run": "Our DFT code, HSE06 single point with band energies (6 atoms, 100 k-points, bands at 4 k-points, spin-polarised): 11 min on 16 vCPUs (Intel Xeon)"}, {"method": "HSEsol", "program": "our DFT code", "values": {"formation energy": -1.244}, "minus_measured": {"formation energy": -0.169}, "volume_above_measured_percent": 4.6, "magnetic_order": "antiferromagnetic, undecided", "vCPU_hours": 2.7, "longest_run": "Our DFT code, HSEsol single point with band energies (6 atoms, 64 k-points, bands at 4 k-points, spin-polarised): 2.4 min on 16 vCPUs (Intel Xeon)"}, {"method": "PBE0", "program": "our DFT code", "values": {"formation energy": -1.284}, "minus_measured": {"formation energy": -0.209}, "volume_above_measured_percent": 16.0, "magnetic_order": "antiferromagnetic, undecided", "vCPU_hours": 4.8, "longest_run": "Our DFT code, PBE0 relaxation (3 atoms, 98 k-points, spin-polarised, 12 steps): 7.0 min on 16 vCPUs (Intel Xeon)"}, {"method": "r²SCAN0", "program": "our DFT code", "values": {"formation energy": -1.546}, "minus_measured": {"formation energy": -0.471}, "volume_above_measured_percent": 4.9, "magnetic_order": "antiferromagnetic, undecided", "vCPU_hours": 3.1, "longest_run": "Our DFT code, r²SCAN0 relaxation (6 atoms, 49 k-points, spin-polarised, 5 steps): 4.0 min on 16 vCPUs (Intel Xeon)", "notes_on_the_results": {"notes": ["Its formation energy is from hcp Co (space group P6_3/mmc, antiferromagnetic in the lowest state that our search found in r²SCAN0, unlike the real metal) and Cl₂ molecules."]}}, {"method": "r²SCANh", "program": "our DFT code", "values": {"formation energy": -1.243}, "minus_measured": {"formation energy": -0.168}, "volume_above_measured_percent": 4.0, "magnetic_order": "antiferromagnetic, undecided", "vCPU_hours": 1.5, "longest_run": "Our DFT code, r²SCANh relaxation (6 atoms, 49 k-points, spin-polarised, 4 steps): 76 s on 16 vCPUs (Intel Xeon)"}]}, "without_a_value": [{"methods": ["AM05 in VASP"], "why": "It ran, and gave no value of this that we count. Its report says: Elemental Cl couldn't be calculated in AM05, so there is no formation energy."}, {"methods": ["r²SCAN in ABINIT"], "why": "It gave no result. The electrons did not reach self-consistency."}, {"methods": ["SCAN in VASP"], "why": "Our set-up doesn't run it."}, {"methods": ["r²SCAN-L in VASP"], "why": "It gave no result. The electrons settled in another state when the bands were calculated."}, {"methods": ["OFR2 in VASP"], "why": "Our set-up doesn't run it."}, {"methods": ["AFQMC on cohesion"], "why": "Our set-up doesn't run it: As it's set up here, AFQMC walks closed shells at one k-point, so it takes only an insulator without moments, and this crystal isn't one."}, {"methods": ["diffusion Monte Carlo on cohesion"], "why": "Our set-up doesn't run it: As it's set up here, diffusion Monte Carlo takes only an insulator without moments, and this crystal isn't one."}, {"methods": ["the RPA on formation and cohesion"], "why": "It gave no result. Started afresh, as the RPA's runs are, r²SCAN didn't reach the state that it was relaxed in. It changed one Co atom's moment from 2.7 to 2.6 μB and the gap from 3.2 to 0.0 eV."}], "notes_on_the_results": {"notes_on_several_methods": [{"methods": ["BLYP", "revPBE", "RPBE", "revTPSS", "B3LYP"], "note": "Its relaxation moved far from the starting structure, so its bonding may differ from the real crystal's."}, {"methods": ["BLYP", "revPBE", "RPBE", "revTPSS", "B3LYP"], "note": "Its layers, chains or molecules are all but unbound in this functional, so its volume probably depends on where the relaxation stopped."}, {"methods": ["PBE+D3", "revPBE+D3", "r²SCAN+D3", "HSE06+D3"], "note": "D3's coefficients change steeply with this crystal's size, which may have given it a false cell, energy, modulus or magnetic order."}]}}